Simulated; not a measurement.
{"formula": "ZrPd3", "space_group": "P6_3/mmc", "property": "formation and cohesive energy", "units": {"formation energy": "eV per atom", "cohesive energy": "eV per atom"}, "notes": ["A measured enthalpy of formation is usually for about 298 K, and from the elements in their standard states. It includes zero-point motion and the heat that the compound and its elements take up from 0 K, which a calculated formation energy leaves out.", "The measured volume is a single paper's, mostly at room temperature, and other papers' can differ from it by 1 or 2%.", "The starting structure is a measured one from the Crystallography Open Database, with 16 atoms in the primitive cell.", "A method without structure_from relaxed the crystal itself. Its time sums all of its runs on this crystal, with any search of magnetic orders. A method with structure_from starts from that ground state, whose runs its time leaves out, and so does one with relaxed_again_from, which then relaxes the crystal by its own method. Runs on elements and free atoms, which many crystals share, are mostly left out too. Machines differ, so like runs' times can differ severalfold. K-points are counted before symmetry."], "measured": [{"quantity": "enthalpy of formation", "value": -0.875, "conditions": "taken here to be of the form with space group P6_3/mmc", "source": "quoted by Surucu et al., Brazilian Journal of Physics, 2015"}, {"quantity": "cohesive energy", "value": 5.37, "conditions": "as an enthalpy, which we made from the first enthalpy of formation above and the elements' measured enthalpies of atomisation at 298 K", "source": "for the elements, McBride et al., NASA Glenn Coefficients for Calculating Thermodynamic Properties of Individual Species, 2002; Li, A Compendium of Geochemistry, 2000, Table I-2, mostly from the NBS tables of 1982", "remark": "Vibrations, and the free atoms' spin–orbit coupling, usually put such a value below the cohesive energy that is calculated without them, most of all with light or with heavy elements."}], "calculated": {"learned potentials": [{"method": "MACE-MPA-0 (a learned potential that was trained on PBE), at its own relaxed structure and not DFT's", "program": "UPET 0.3.1; MACE 0.3.16; ASE 3.30", "values": {"formation energy": -0.82}, "minus_measured": {"formation energy": 0.055}, "vCPU_hours": 0.31, "longest_run": "The learned potentials MACE-MPA-0, PET-MAD, PET-OMat and PET-OMATPES, relaxation in each (29 atoms): 47 s on 4 vCPUs (AMD EPYC)", "time_is_shared_with": ["PET-MAD", "PET-OMATPES", "PET-OMat"]}, {"method": "PET-MAD (a learned potential that was trained on r²SCAN), at its own relaxed structure and not DFT's", "program": "UPET 0.3.1; MACE 0.3.16; ASE 3.30", "values": {"formation energy": -0.843}, "minus_measured": {"formation energy": 0.032}, "vCPU_hours": 0.31, "longest_run": "The learned potentials MACE-MPA-0, PET-MAD, PET-OMat and PET-OMATPES, relaxation in each (29 atoms): 47 s on 4 vCPUs (AMD EPYC)", "time_is_shared_with": ["PET-OMATPES", "PET-OMat", "MACE-MPA-0"]}, {"method": "PET-OMat (a learned potential that was trained on PBE), at its own relaxed structure and not DFT's", "program": "UPET 0.3.1; MACE 0.3.16; ASE 3.30", "values": {"formation energy": -0.824}, "minus_measured": {"formation energy": 0.051}, "vCPU_hours": 0.31, "longest_run": "The learned potentials MACE-MPA-0, PET-MAD, PET-OMat and PET-OMATPES, relaxation in each (29 atoms): 47 s on 4 vCPUs (AMD EPYC)", "time_is_shared_with": ["PET-MAD", "PET-OMATPES", "MACE-MPA-0"]}, {"method": "PET-OMATPES (a learned potential that was trained on r²SCAN), at its own relaxed structure and not DFT's", "program": "UPET 0.3.1; MACE 0.3.16; ASE 3.30", "values": {"formation energy": -0.848}, "minus_measured": {"formation energy": 0.027}, "vCPU_hours": 0.31, "longest_run": "The learned potentials MACE-MPA-0, PET-MAD, PET-OMat and PET-OMATPES, relaxation in each (29 atoms): 47 s on 4 vCPUs (AMD EPYC)", "time_is_shared_with": ["PET-MAD", "PET-OMat", "MACE-MPA-0"]}], "the local density approximation": [{"method": "LDA", "program": "our DFT code", "notes": ["Its PAW files were made for PBE, and in tests two programs' LDA formation energies typically differed by 0.01 eV per atom, and by 0.02 in oxides."], "values": {"formation energy": -0.885}, "minus_measured": {"formation energy": -0.01}, "volume_above_measured_percent": -3.1, "vCPU_hours": 0.15, "longest_run": "Our DFT code, LDA single point (16 atoms, 486 k-points): 30 s on 4 vCPUs (AMD EPYC)"}], "GGAs": [{"method": "BLYP", "program": "our DFT code", "notes": ["Its formation energy is from hcp Zr (space group P6_3/mmc) and fcc Pd (space group Fm-3m, ferromagnetic in BLYP, unlike the real metal)."], "values": {"formation energy": -0.815}, "minus_measured": {"formation energy": 0.06}, "volume_above_measured_percent": 9.3, "vCPU_hours": 0.18, "longest_run": "Our DFT code, BLYP single point (16 atoms, 486 k-points): 29 s on 4 vCPUs (AMD EPYC)"}, {"method": "PBE", "program": "VASP 6.6.1", "notes": ["Its formation energy is from hcp Zr (space group P6_3/mmc) and fcc Pd (space group Fm-3m, ferromagnetic in PBE, unlike the real metal)."], "values": {"formation energy": -0.832}, "minus_measured": {"formation energy": 0.043}, "volume_above_measured_percent": 3.8}, {"method": "PBE", "program": "our DFT code", "values": {"formation energy": -0.83}, "minus_measured": {"formation energy": 0.045}, "volume_above_measured_percent": 3.8, "vCPU_hours": 0.21, "longest_run": "Our DFT code, PBE single point (16 atoms, 486 k-points): 29 s on 4 vCPUs (AMD EPYC)"}, {"method": "PBEsol", "program": "our DFT code", "values": {"formation energy": -0.864}, "minus_measured": {"formation energy": 0.011}, "volume_above_measured_percent": -0.7, "vCPU_hours": 0.2, "longest_run": "Our DFT code, PBEsol single point (16 atoms, 486 k-points): 24 s on 4 vCPUs (AMD EPYC)"}, {"method": "PBEsol", "program": "VASP 6.6.1", "values": {"formation energy": -0.868}, "minus_measured": {"formation energy": 0.007}, "volume_above_measured_percent": -0.7, "notes_on_the_results": {"notes": ["Its formation energy is from hcp Zr (space group P6_3/mmc) and fcc Pd (space group Fm-3m, ferromagnetic in PBEsol, unlike the real metal)."]}}, {"method": "revPBE", "program": "our DFT code", "values": {"formation energy": -0.813}, "minus_measured": {"formation energy": 0.062}, "volume_above_measured_percent": 5.5, "vCPU_hours": 0.19, "longest_run": "Our DFT code, revPBE single point (16 atoms, 486 k-points): 26 s on 4 vCPUs (AMD EPYC)", "notes_on_the_results": {"notes": ["Its formation energy is from hcp Zr (space group P6_3/mmc) and fcc Pd (space group Fm-3m, ferromagnetic in revPBE, unlike the real metal)."]}}, {"method": "RPBE", "program": "our DFT code", "notes": ["Its formation energy is from hcp Zr (space group P6_3/mmc) and fcc Pd (space group Fm-3m, ferromagnetic in RPBE, unlike the real metal)."], "values": {"formation energy": -0.806}, "minus_measured": {"formation energy": 0.069}, "volume_above_measured_percent": 6.2, "vCPU_hours": 0.18, "longest_run": "Our DFT code, RPBE single point (16 atoms, 486 k-points): 27 s on 4 vCPUs (AMD EPYC)"}], "GGAs with dispersion forces": [{"method": "BEEF-vdW", "program": "VASP 6.6.1", "notes": ["Its formation energy is from hcp Zr (space group P6_3/mmc) and fcc Pd (space group Fm-3m, ferromagnetic in BEEF-vdW, unlike the real metal)."], "values": {"formation energy": -0.792}, "minus_measured": {"formation energy": 0.083}, "volume_above_measured_percent": 5.8}, {"method": "optB86b-vdW", "program": "VASP 6.6.1", "values": {"formation energy": -0.857}, "minus_measured": {"formation energy": 0.018}, "volume_above_measured_percent": 1.4, "notes_on_the_results": {"notes": ["Its formation energy is from hcp Zr (space group P6_3/mmc) and fcc Pd (space group Fm-3m, ferromagnetic in optB86b-vdW, unlike the real metal)."]}}, {"method": "optB88-vdW", "program": "VASP 6.6.1", "values": {"formation energy": -0.85}, "minus_measured": {"formation energy": 0.025}, "volume_above_measured_percent": 3.4, "notes_on_the_results": {"notes": ["Its formation energy is from hcp Zr (space group P6_3/mmc) and fcc Pd (space group Fm-3m, ferromagnetic in optB88-vdW, unlike the real metal)."]}}, {"method": "PBE+D3", "program": "our DFT code", "values": {"formation energy": -0.856}, "minus_measured": {"formation energy": 0.019}, "volume_above_measured_percent": 0.0, "vCPU_hours": 0.2, "longest_run": "Our DFT code, PBE+D3 single point (16 atoms, 486 k-points): 29 s on 4 vCPUs (AMD EPYC)"}, {"method": "rev-vdW-DF2", "program": "VASP 6.6.1", "values": {"formation energy": -0.857}, "minus_measured": {"formation energy": 0.018}, "volume_above_measured_percent": 1.7, "notes_on_the_results": {"notes": ["Its formation energy is from hcp Zr (space group P6_3/mmc) and fcc Pd (space group Fm-3m, ferromagnetic in rev-vdW-DF2, unlike the real metal)."]}}, {"method": "revPBE+D3", "program": "our DFT code", "values": {"formation energy": -0.861}, "minus_measured": {"formation energy": 0.014}, "volume_above_measured_percent": -1.8, "vCPU_hours": 0.2, "longest_run": "Our DFT code, revPBE+D3 single point (16 atoms, 486 k-points): 29 s on 4 vCPUs (AMD EPYC)"}, {"method": "rVV10", "program": "VASP 6.6.1", "values": {"formation energy": -0.808}, "minus_measured": {"formation energy": 0.067}, "volume_above_measured_percent": 6.3, "notes_on_the_results": {"notes": ["Its formation energy is from hcp Zr (space group P6_3/mmc) and fcc Pd (space group Fm-3m, ferromagnetic in rVV10, unlike the real metal)."]}}, {"method": "vdW-DF-cx", "program": "VASP 6.6.1", "values": {"formation energy": -0.866}, "minus_measured": {"formation energy": 0.009}, "volume_above_measured_percent": -0.2}, {"method": "vdW-DF2", "program": "VASP 6.6.1", "values": {"formation energy": -0.772}, "minus_measured": {"formation energy": 0.103}, "volume_above_measured_percent": 13.0, "notes_on_the_results": {"notes": ["Its formation energy is from hcp Zr (space group P6_3/mmc) and fcc Pd (space group Fm-3m, ferromagnetic in vdW-DF2, unlike the real metal)."]}}, {"method": "vdW-DF3-opt2", "program": "VASP 6.6.1", "values": {"formation energy": -0.861}, "minus_measured": {"formation energy": 0.014}, "volume_above_measured_percent": 1.3, "notes_on_the_results": {"notes": ["Its formation energy is from hcp Zr (space group P6_3/mmc) and fcc Pd (space group Fm-3m, ferromagnetic in vdW-DF3-opt2, unlike the real metal)."]}}, {"method": "BEEF-vdW, with its ensemble's spread", "program": "VASP 6.6.1", "relaxed_again_from": "r²SCAN", "uncertainty_of_the_calculation": {"formation energy": 0.09}, "values": {"formation energy": -0.792}, "minus_measured": {"formation energy": 0.083}}], "meta-GGAs": [{"method": "LAK", "program": "VASP 6.6.1", "notes": ["Its formation energy is from hcp Zr (space group P6_3/mmc) and fcc Pd (space group Fm-3m, ferromagnetic in LAK, unlike the real metal)."], "values": {"formation energy": -0.698}, "minus_measured": {"formation energy": 0.177}, "volume_above_measured_percent": 8.0}, {"method": "MS2", "program": "VASP 6.6.1", "values": {"formation energy": -0.851}, "minus_measured": {"formation energy": 0.024}, "volume_above_measured_percent": 0.2, "notes_on_the_results": {"notes": ["Its formation energy is from hcp Zr (space group P6_3/mmc) and fcc Pd (space group Fm-3m, ferromagnetic in MS2, unlike the real metal)."]}}, {"method": "OFR2", "program": "VASP 6.6.1", "notes": ["In our tests this functional took one or more elements, which it isn't run on, to energies that seem too low by over 0.1 eV per atom. A compound could do the same."], "values": {"formation energy": -0.855}, "minus_measured": {"formation energy": 0.02}, "volume_above_measured_percent": 0.1, "notes_on_the_results": {"notes": ["Its formation energy is from hcp Zr (space group P6_3/mmc) and fcc Pd (space group Fm-3m, ferromagnetic in OFR2, unlike the real metal)."]}}, {"method": "revTPSS", "program": "VASP 6.6.1", "notes": ["In our tests this functional took one or more elements, which it isn't run on, to energies that seem too low by over 0.1 eV per atom. A compound could do the same."], "values": {"formation energy": -0.849}, "minus_measured": {"formation energy": 0.026}, "volume_above_measured_percent": -0.2, "notes_on_the_results": {"notes": ["Its formation energy is from hcp Zr (space group P6_3/mmc) and fcc Pd (space group Fm-3m, ferromagnetic in revTPSS, unlike the real metal)."]}}, {"method": "r²SCAN", "program": "our DFT code", "values": {"formation energy": -0.847, "cohesive energy": 5.34}, "minus_measured": {"formation energy": 0.028, "cohesive energy": -0.03}, "volume_above_measured_percent": 1.6, "vCPU_hours": 0.22, "longest_run": "Our DFT code, r²SCAN single point (16 atoms, 486 k-points): 27 s on 4 vCPUs (AMD EPYC)", "notes_on_the_results": {"notes": ["Its formation energy is from ω-Zr (space group P6/mmm, lower in r²SCAN than its usual form) and fcc Pd (space group Fm-3m, ferromagnetic in r²SCAN, unlike the real metal; the moments lower it by about 10 meV per atom)."]}}, {"method": "r²SCAN", "program": "VASP 6.6.1", "values": {"formation energy": -0.848, "cohesive energy": 5.34}, "minus_measured": {"formation energy": 0.027, "cohesive energy": -0.03}, "volume_above_measured_percent": 1.7, "notes_on_the_results": {"notes": ["Its formation energy is from ω-Zr (space group P6/mmm, lower in r²SCAN than its usual form) and fcc Pd (space group Fm-3m, ferromagnetic in r²SCAN, unlike the real metal; the moments lower it by about 10 meV per atom)."]}}, {"method": "r²SCAN", "program": "ABINIT 10.8.3", "values": {"formation energy": -0.838}, "minus_measured": {"formation energy": 0.037}, "volume_above_measured_percent": 2.1, "notes_on_the_results": {"notes": ["Its formation energy is from ω-Zr (space group P6/mmm, lower in r²SCAN than its usual form) and fcc Pd (space group Fm-3m, ferromagnetic in r²SCAN, unlike the real metal; the moments lower it by about 10 meV per atom)."]}}, {"method": "r²SCAN+D3", "program": "our DFT code", "values": {"formation energy": -0.86}, "minus_measured": {"formation energy": 0.015}, "volume_above_measured_percent": -0.1, "vCPU_hours": 0.24, "longest_run": "Our DFT code, r²SCAN+D3 single point (16 atoms, 486 k-points): 33 s on 4 vCPUs (AMD EPYC)", "notes_on_the_results": {"notes": ["Its formation energy is from ω-Zr (space group P6/mmm; r²SCAN+D3 puts this form 16 meV per atom lower than hcp Zr) and fcc Pd (space group Fm-3m, ferromagnetic in r²SCAN+D3, unlike the real metal; the moments lower it by about 10 meV per atom)."]}}, {"method": "r²SCAN+D4", "program": "our DFT code", "values": {"formation energy": -0.844}, "minus_measured": {"formation energy": 0.031}, "volume_above_measured_percent": 0.9, "vCPU_hours": 0.27, "longest_run": "Our DFT code, r²SCAN+D4 single point (16 atoms, 486 k-points): 32 s on 4 vCPUs (AMD EPYC)", "notes_on_the_results": {"notes": ["Its formation energy is from ω-Zr (space group P6/mmm; r²SCAN+D4 puts this form 13 meV per atom lower than hcp Zr) and fcc Pd (space group Fm-3m, ferromagnetic in r²SCAN+D4, unlike the real metal; the moments lower it by about 10 meV per atom)."]}}, {"method": "r²SCAN+rVV10", "program": "our DFT code", "values": {"formation energy": -0.854, "cohesive energy": 5.68}, "minus_measured": {"formation energy": 0.021, "cohesive energy": 0.31}, "volume_above_measured_percent": 0.4, "vCPU_hours": 0.27, "longest_run": "Our DFT code, r²SCAN+rVV10 relaxation (16 atoms, 196 k-points, 6 steps): 21 s on 16 vCPUs (Intel Xeon)", "notes_on_the_results": {"notes": ["Its formation energy is from ω-Zr (space group P6/mmm, lower in r²SCAN+rVV10 than its usual form) and fcc Pd (space group Fm-3m, ferromagnetic in r²SCAN+rVV10, unlike the real metal; the moments lower it by about 10 meV per atom)."]}}, {"method": "r²SCAN-L", "program": "VASP 6.6.1", "notes": ["In our tests this functional took one or more elements, which it isn't run on, to energies that seem too low by over 0.1 eV per atom. A compound could do the same."], "values": {"formation energy": -0.79}, "minus_measured": {"formation energy": 0.085}, "volume_above_measured_percent": 3.5, "notes_on_the_results": {"notes": ["Its formation energy is from hcp Zr (space group P6_3/mmc) and fcc Pd (space group Fm-3m, ferromagnetic in r²SCAN-L, unlike the real metal)."]}}, {"method": "SCAN", "program": "VASP 6.6.1", "values": {"formation energy": -0.891}, "minus_measured": {"formation energy": -0.016}, "volume_above_measured_percent": 0.6, "notes_on_the_results": {"notes": ["Its formation energy is from ω-Zr (space group P6/mmm; SCAN puts this form 15 meV per atom lower than hcp Zr) and fcc Pd (space group Fm-3m, ferromagnetic in SCAN, unlike the real metal)."]}}], "hybrid functionals": [{"method": "B3LYP", "program": "our DFT code", "values": {"formation energy": -0.951}, "minus_measured": {"formation energy": -0.076}, "volume_above_measured_percent": 5.9, "vCPU_hours": 7.0, "longest_run": "Our DFT code, B3LYP relaxation (16 atoms, 75 k-points, 6 steps): 14 min on 16 vCPUs (Intel Xeon)", "notes_on_the_results": {"notes": ["Its formation energy is from hcp Zr (space group P6_3/mmc) and fcc Pd (space group Fm-3m, ferromagnetic in the lowest state that our search found in B3LYP, unlike the real metal)."]}}, {"method": "HSE06", "program": "our DFT code", "notes": ["Its formation energy is from hcp Zr (space group P6_3/mmc) and fcc Pd (space group Fm-3m, ferromagnetic in the lowest state that our search found in HSE06, unlike the real metal; the moments lower it by about 50 meV per atom)."], "values": {"formation energy": -0.967}, "minus_measured": {"formation energy": -0.092}, "volume_above_measured_percent": 1.0, "vCPU_hours": 3.5, "longest_run": "Our DFT code, HSE06 relaxation (16 atoms, 75 k-points, 4 steps): 3.9 min on 16 vCPUs (AMD EPYC)"}, {"method": "HSE06", "program": "VASP 6.6.1", "notes": ["Its formation energy is from hcp Zr (space group P6_3/mmc) and fcc Pd (space group Fm-3m, ferromagnetic in the lowest state that our search found in HSE06, unlike the real metal; the moments lower it by about 50 meV per atom)."], "values": {"formation energy": -0.968}, "minus_measured": {"formation energy": -0.093}, "volume_above_measured_percent": 1.1}, {"method": "HSE06+D3", "program": "our DFT code", "values": {"formation energy": -1.014}, "minus_measured": {"formation energy": -0.139}, "volume_above_measured_percent": -3.7, "vCPU_hours": 4.7, "longest_run": "Our DFT code, HSE06+D3 relaxation (16 atoms, 75 k-points, 5 steps): 5.2 min on 16 vCPUs (AMD EPYC)", "notes_on_the_results": {"notes": ["Its formation energy is from ω-Zr (space group P6/mmm; HSE06+D3 puts this form 19 meV per atom lower than hcp Zr) and fcc Pd (space group Fm-3m, ferromagnetic in the lowest state that our search found in HSE06+D3, unlike the real metal; the moments lower it by about 50 meV per atom)."]}}, {"method": "HSEsol", "program": "our DFT code", "values": {"formation energy": -0.995}, "minus_measured": {"formation energy": -0.12}, "volume_above_measured_percent": -1.7, "vCPU_hours": 4.4, "longest_run": "Our DFT code, HSEsol relaxation (16 atoms, 75 k-points, 5 steps): 4.0 min on 16 vCPUs (AMD EPYC)", "notes_on_the_results": {"notes": ["Its formation energy is from ω-Zr (space group P6/mmm; HSEsol puts this form 12 meV per atom lower than hcp Zr) and fcc Pd (space group Fm-3m, ferromagnetic in the lowest state that our search found in HSEsol, unlike the real metal)."]}}, {"method": "PBE0", "program": "our DFT code", "values": {"formation energy": -0.995}, "minus_measured": {"formation energy": -0.12}, "volume_above_measured_percent": 1.1, "vCPU_hours": 3.9, "longest_run": "Our DFT code, PBE0 relaxation (16 atoms, 75 k-points, 4 steps): 3.8 min on 16 vCPUs (AMD EPYC)", "notes_on_the_results": {"notes": ["Its formation energy is from hcp Zr (space group P6_3/mmc) and fcc Pd (space group Fm-3m, ferromagnetic in the lowest state that our search found in PBE0, unlike the real metal)."]}}, {"method": "r²SCAN0", "program": "our DFT code", "values": {"formation energy": -1.001}, "minus_measured": {"formation energy": -0.126}, "volume_above_measured_percent": 0.0, "vCPU_hours": 7.6, "longest_run": "Our DFT code, r²SCAN0 single point (16 atoms, 75 k-points, spin-polarised): 6.3 min on 32 vCPUs (AMD EPYC)", "notes_on_the_results": {"notes": ["Its formation energy is from ω-Zr (space group P6/mmm; r²SCAN0 puts this form 18 meV per atom lower than hcp Zr) and fcc Pd (space group Fm-3m, ferromagnetic in the lowest state that our search found in r²SCAN0, unlike the real metal)."]}}, {"method": "r²SCANh", "program": "our DFT code", "values": {"formation energy": -0.912}, "minus_measured": {"formation energy": -0.037}, "volume_above_measured_percent": 0.9, "vCPU_hours": 2.5, "longest_run": "Our DFT code, r²SCANh relaxation (16 atoms, 75 k-points, 4 steps): 3.5 min on 16 vCPUs (AMD EPYC)", "notes_on_the_results": {"notes": ["Its formation energy is from ω-Zr (space group P6/mmm; r²SCANh puts this form 13 meV per atom lower than hcp Zr) and fcc Pd (space group Fm-3m, ferromagnetic in the lowest state that our search found in r²SCANh, unlike the real metal)."]}}], "the RPA": [{"method": "RPA", "program": "VASP 6.6.1", "structure_from": "r²SCAN", "qualified_as": {"formation energy": "from hcp Zr"}, "uncertainty_of_the_calculation": {"formation energy": 0.03, "cohesive energy": 0.11}, "notes": ["The RPA's orbitals, r²SCAN's and not PBEsol's, were chosen here partly because they matched measured energies and volumes slightly better, in tests that may have included this crystal."], "values": {"formation energy": -0.89, "cohesive energy": 5.05}, "minus_measured": {"formation energy": -0.02, "cohesive energy": -0.32}}]}, "without_a_value": [{"methods": ["AM05 in VASP"], "why": "It gave no result. The electrons did not reach self-consistency."}, {"methods": ["AFQMC on cohesion, on r²SCAN in our DFT code"], "why": "Our set-up doesn't run it: This set-up of AFQMC has no energy for a free atom of Pd."}, {"methods": ["diffusion Monte Carlo on cohesion, on r²SCAN in our DFT code"], "why": "Our set-up doesn't run it: As it's set up here, diffusion Monte Carlo takes only an insulator without moments, and this crystal isn't one."}]}